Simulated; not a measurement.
{"formula": "LaPd3", "space_group": "Pm-3m", "property": "cell", "units": {"volume": "Å³ per atom", "a": "Å"}, "notes": ["The measured volume is a single paper's, mostly at room temperature, and other papers' can differ from it by 1 or 2%.", "A calculated cell leaves out zero-point and thermal expansion, unless its method names them.", "The starting structure is a measured one from the Crystallography Open Database, with 4 atoms in the primitive cell.", "A method without structure_from relaxed the crystal itself. Its time sums all of its runs on this crystal, with any search of magnetic orders. A method with structure_from starts from that ground state, whose runs its time leaves out, and so does one with relaxed_again_from, which then relaxes the crystal by its own method. Runs on elements and free atoms, which many crystals share, are mostly left out too. Machines differ, so like runs' times can differ severalfold. K-points are counted before symmetry."], "measured": [{"quantity": "volume", "value": 18.89, "conditions": "at an unlisted temperature", "source": "Croft and Levine, Journal of Applied Physics 53, 2122, 1982; COD 1523422"}, {"quantity": "a", "value": 4.228, "conditions": "at an unlisted temperature", "source": "Croft and Levine, Journal of Applied Physics 53, 2122, 1982; COD 1523422"}], "calculated": {"learned potentials": [{"method": "MACE-MPA-0 (a learned potential that was trained on PBE), at its own relaxed structure and not DFT's", "program": "UPET 0.3.1; MACE 0.3.16; ASE 3.30", "calculation": "a look by learned potentials", "values": {"volume": 19.2}, "minus_measured": {"volume": 0.31}, "vCPU_hours": 0.32, "longest_run": "The learned potentials MACE-MPA-0, PET-MAD, PET-OMat and PET-OMATPES, relaxation in each (36 atoms): 43 s on 4 vCPUs (AMD EPYC)", "time_is_shared_with": ["PET-MAD", "PET-OMATPES", "PET-OMat"]}, {"method": "PET-MAD (a learned potential that was trained on r²SCAN), at its own relaxed structure and not DFT's", "program": "UPET 0.3.1; MACE 0.3.16; ASE 3.30", "calculation": "a look by learned potentials", "values": {"volume": 18.49}, "minus_measured": {"volume": -0.4}, "vCPU_hours": 0.32, "longest_run": "The learned potentials MACE-MPA-0, PET-MAD, PET-OMat and PET-OMATPES, relaxation in each (36 atoms): 43 s on 4 vCPUs (AMD EPYC)", "time_is_shared_with": ["PET-OMATPES", "PET-OMat", "MACE-MPA-0"]}, {"method": "PET-OMat (a learned potential that was trained on PBE), at its own relaxed structure and not DFT's", "program": "UPET 0.3.1; MACE 0.3.16; ASE 3.30", "calculation": "a look by learned potentials", "values": {"volume": 18.92}, "minus_measured": {"volume": 0.03}, "vCPU_hours": 0.32, "longest_run": "The learned potentials MACE-MPA-0, PET-MAD, PET-OMat and PET-OMATPES, relaxation in each (36 atoms): 43 s on 4 vCPUs (AMD EPYC)", "time_is_shared_with": ["PET-MAD", "PET-OMATPES", "MACE-MPA-0"]}, {"method": "PET-OMATPES (a learned potential that was trained on r²SCAN), at its own relaxed structure and not DFT's", "program": "UPET 0.3.1; MACE 0.3.16; ASE 3.30", "calculation": "a look by learned potentials", "values": {"volume": 18.56}, "minus_measured": {"volume": -0.33}, "vCPU_hours": 0.32, "longest_run": "The learned potentials MACE-MPA-0, PET-MAD, PET-OMat and PET-OMATPES, relaxation in each (36 atoms): 43 s on 4 vCPUs (AMD EPYC)", "time_is_shared_with": ["PET-MAD", "PET-OMat", "MACE-MPA-0"]}], "the local density approximation": [{"method": "LDA", "program": "our DFT code", "values": {"volume": 17.36, "a": 4.11}, "minus_measured": {"volume": -1.53, "a": -0.118}, "volume_above_measured_percent": -8.1, "vCPU_hours": 0.04, "longest_run": "Our DFT code, LDA relaxation (4 atoms, 3,456 k-points, 4 steps): 10 s on 4 vCPUs (AMD EPYC)"}], "GGAs": [{"method": "AM05", "program": "VASP 6.6.1", "values": {"volume": 17.82, "a": 4.147}, "minus_measured": {"volume": -1.07, "a": -0.081}, "volume_above_measured_percent": -5.7}, {"method": "BLYP", "program": "our DFT code", "values": {"volume": 20.31, "a": 4.331}, "minus_measured": {"volume": 1.42, "a": 0.103}, "volume_above_measured_percent": 7.5, "vCPU_hours": 0.04, "longest_run": "Our DFT code, BLYP relaxation (4 atoms, 2,916 k-points, 4 steps): 10 s on 4 vCPUs (AMD EPYC)"}, {"method": "PBE", "program": "VASP 6.6.1", "values": {"volume": 18.91, "a": 4.229}, "minus_measured": {"volume": 0.02, "a": 0.001}, "volume_above_measured_percent": 0.1}, {"method": "PBE", "program": "our DFT code", "values": {"volume": 18.93, "a": 4.231}, "minus_measured": {"volume": 0.04, "a": 0.003}, "volume_above_measured_percent": 0.2, "vCPU_hours": 0.034, "longest_run": "Our DFT code, PBE relaxation (4 atoms, 2,916 k-points, 2 steps): 7 s on 4 vCPUs (AMD EPYC)"}, {"method": "PBEsol", "program": "our DFT code", "values": {"volume": 17.88, "a": 4.151}, "minus_measured": {"volume": -1.01, "a": -0.077}, "volume_above_measured_percent": -5.4, "vCPU_hours": 0.042, "longest_run": "Our DFT code, PBEsol relaxation (4 atoms, 3,456 k-points, 5 steps): 12 s on 4 vCPUs (AMD EPYC)"}, {"method": "PBEsol", "program": "VASP 6.6.1", "values": {"volume": 17.87, "a": 4.15}, "minus_measured": {"volume": -1.02, "a": -0.078}, "volume_above_measured_percent": -5.4}, {"method": "revPBE", "program": "our DFT code", "values": {"volume": 19.36, "a": 4.262}, "minus_measured": {"volume": 0.47, "a": 0.034}, "volume_above_measured_percent": 2.4, "vCPU_hours": 0.039, "longest_run": "Our DFT code, revPBE relaxation (4 atoms, 2,916 k-points, 4 steps): 10 s on 4 vCPUs (AMD EPYC)"}, {"method": "RPBE", "program": "our DFT code", "values": {"volume": 19.53, "a": 4.275}, "minus_measured": {"volume": 0.64, "a": 0.047}, "volume_above_measured_percent": 3.4, "vCPU_hours": 0.038, "longest_run": "Our DFT code, RPBE relaxation (4 atoms, 2,916 k-points, 2 steps): 7 s on 4 vCPUs (AMD EPYC)"}], "GGAs with dispersion forces": [{"method": "BEEF-vdW", "program": "VASP 6.6.1", "values": {"volume": 19.51, "a": 4.273}, "minus_measured": {"volume": 0.62, "a": 0.045}, "volume_above_measured_percent": 3.2}, {"method": "optB86b-vdW", "program": "VASP 6.6.1", "values": {"volume": 18.36, "a": 4.188}, "minus_measured": {"volume": -0.53, "a": -0.04}, "volume_above_measured_percent": -2.8}, {"method": "optB88-vdW", "program": "VASP 6.6.1", "values": {"volume": 18.86, "a": 4.226}, "minus_measured": {"volume": -0.03, "a": -0.002}, "volume_above_measured_percent": -0.2}, {"method": "PBE+D3", "program": "our DFT code", "values": {"volume": 18.07, "a": 4.165}, "minus_measured": {"volume": -0.82, "a": -0.063}, "volume_above_measured_percent": -4.4, "vCPU_hours": 0.038, "longest_run": "Our DFT code, PBE+D3 relaxation (4 atoms, 2,916 k-points, 4 steps): 9 s on 4 vCPUs (AMD EPYC)"}, {"method": "rev-vdW-DF2", "program": "VASP 6.6.1", "values": {"volume": 18.45, "a": 4.194}, "minus_measured": {"volume": -0.44, "a": -0.034}, "volume_above_measured_percent": -2.4}, {"method": "revPBE+D3", "program": "our DFT code", "values": {"volume": 17.72, "a": 4.139}, "minus_measured": {"volume": -1.17, "a": -0.089}, "volume_above_measured_percent": -6.2, "vCPU_hours": 0.042, "longest_run": "Our DFT code, revPBE+D3 relaxation (4 atoms, 3,456 k-points, 4 steps): 10 s on 4 vCPUs (AMD EPYC)"}, {"method": "rVV10", "program": "VASP 6.6.1", "values": {"volume": 19.5, "a": 4.272}, "minus_measured": {"volume": 0.61, "a": 0.044}, "volume_above_measured_percent": 3.2}, {"method": "vdW-DF-cx", "program": "VASP 6.6.1", "values": {"volume": 18.01, "a": 4.161}, "minus_measured": {"volume": -0.88, "a": -0.067}, "volume_above_measured_percent": -4.7}, {"method": "vdW-DF2", "program": "VASP 6.6.1", "values": {"volume": 21.16, "a": 4.39}, "minus_measured": {"volume": 2.27, "a": 0.162}, "volume_above_measured_percent": 12.0}, {"method": "vdW-DF3-opt2", "program": "VASP 6.6.1", "values": {"volume": 18.36, "a": 4.188}, "minus_measured": {"volume": -0.53, "a": -0.04}, "volume_above_measured_percent": -2.8}], "meta-GGAs": [{"method": "LAK", "program": "VASP 6.6.1", "values": {"volume": 20.2, "a": 4.323}, "minus_measured": {"volume": 1.31, "a": 0.095}, "volume_above_measured_percent": 6.9}, {"method": "MS2", "program": "VASP 6.6.1", "values": {"volume": 18.0, "a": 4.16}, "minus_measured": {"volume": -0.89, "a": -0.068}, "volume_above_measured_percent": -4.7}, {"method": "revTPSS", "program": "VASP 6.6.1", "values": {"volume": 17.97, "a": 4.158}, "minus_measured": {"volume": -0.92, "a": -0.07}, "volume_above_measured_percent": -4.9}, {"method": "r²SCAN", "program": "our DFT code", "values": {"volume": 18.54, "a": 4.201}, "minus_measured": {"volume": -0.35, "a": -0.027}, "volume_above_measured_percent": -1.9, "vCPU_hours": 0.044, "longest_run": "Our DFT code, r²SCAN relaxation (4 atoms, 2,916 k-points, 4 steps): 11 s on 4 vCPUs (AMD EPYC)"}, {"method": "r²SCAN", "program": "VASP 6.6.1", "values": {"volume": 18.55, "a": 4.202}, "minus_measured": {"volume": -0.34, "a": -0.026}, "volume_above_measured_percent": -1.8}, {"method": "r²SCAN", "program": "ABINIT 10.8.3", "values": {"volume": 18.7, "a": 4.213}, "minus_measured": {"volume": -0.19, "a": -0.015}, "volume_above_measured_percent": -1.0}, {"method": "r²SCAN+D3", "program": "our DFT code", "values": {"volume": 18.15, "a": 4.172}, "minus_measured": {"volume": -0.74, "a": -0.056}, "volume_above_measured_percent": -3.9, "vCPU_hours": 0.046, "longest_run": "Our DFT code, r²SCAN+D3 relaxation (4 atoms, 2,916 k-points, 4 steps): 11 s on 4 vCPUs (AMD EPYC)"}, {"method": "r²SCAN+D4", "program": "our DFT code", "values": {"volume": 18.37, "a": 4.188}, "minus_measured": {"volume": -0.52, "a": -0.04}, "volume_above_measured_percent": -2.8, "vCPU_hours": 0.043, "longest_run": "Our DFT code, r²SCAN+D4 relaxation (4 atoms, 2,916 k-points, 4 steps): 10 s on 4 vCPUs (AMD EPYC)"}, {"method": "r²SCAN+rVV10", "program": "our DFT code", "values": {"volume": 18.23, "a": 4.178}, "minus_measured": {"volume": -0.66, "a": -0.05}, "volume_above_measured_percent": -3.5, "vCPU_hours": 0.064, "longest_run": "Our DFT code, r²SCAN+rVV10 relaxation (4 atoms, 2,916 k-points, 4 steps): 7 s on 16 vCPUs (AMD EPYC)"}, {"method": "SCAN", "program": "VASP 6.6.1", "values": {"volume": 18.33, "a": 4.186}, "minus_measured": {"volume": -0.56, "a": -0.042}, "volume_above_measured_percent": -3.0}], "hybrid functionals": [{"method": "B3LYP", "program": "our DFT code", "values": {"volume": 19.75, "a": 4.291}, "minus_measured": {"volume": 0.86, "a": 0.063}, "volume_above_measured_percent": 4.5, "vCPU_hours": 1.1, "longest_run": "Our DFT code, B3LYP relaxation (4 atoms, 500 k-points, 5 steps): 2.2 min on 16 vCPUs (Intel Xeon)"}, {"method": "HSE06", "program": "our DFT code", "values": {"volume": 18.54, "a": 4.201}, "minus_measured": {"volume": -0.35, "a": -0.027}, "volume_above_measured_percent": -1.9, "vCPU_hours": 1.3, "longest_run": "Our DFT code, HSE06 single point (4 atoms, 500 k-points, spin-polarised): 1.8 min on 16 vCPUs (Intel Xeon)"}, {"method": "HSE06", "program": "VASP 6.6.1", "values": {"volume": 18.51, "a": 4.199}, "minus_measured": {"volume": -0.38, "a": -0.029}, "volume_above_measured_percent": -2.0}, {"method": "HSE06+D3", "program": "our DFT code", "values": {"volume": 17.4, "a": 4.113}, "minus_measured": {"volume": -1.49, "a": -0.115}, "volume_above_measured_percent": -7.9, "vCPU_hours": 1.6, "longest_run": "Our DFT code, HSE06+D3 relaxation (4 atoms, 500 k-points, 5 steps): 2.4 min on 16 vCPUs (AMD EPYC)"}, {"method": "HSEsol", "program": "our DFT code", "values": {"volume": 17.87, "a": 4.15}, "minus_measured": {"volume": -1.02, "a": -0.078}, "volume_above_measured_percent": -5.4, "vCPU_hours": 1.3, "longest_run": "Our DFT code, HSEsol relaxation (4 atoms, 500 k-points, 5 steps): 2.4 min on 16 vCPUs (Intel Xeon)"}, {"method": "PBE0", "program": "our DFT code", "values": {"volume": 18.56, "a": 4.203}, "minus_measured": {"volume": -0.33, "a": -0.025}, "volume_above_measured_percent": -1.8, "vCPU_hours": 1.1, "longest_run": "Our DFT code, PBE0 relaxation (4 atoms, 500 k-points, 4 steps): 2.2 min on 16 vCPUs (Intel Xeon)"}, {"method": "r²SCAN0", "program": "our DFT code", "values": {"volume": 18.39, "a": 4.19}, "minus_measured": {"volume": -0.5, "a": -0.038}, "volume_above_measured_percent": -2.6, "vCPU_hours": 1.0, "longest_run": "Our DFT code, r²SCAN0 relaxation (4 atoms, 500 k-points, 4 steps): 96 s on 16 vCPUs (AMD EPYC)"}, {"method": "r²SCANh", "program": "our DFT code", "values": {"volume": 18.47, "a": 4.196}, "minus_measured": {"volume": -0.42, "a": -0.032}, "volume_above_measured_percent": -2.2, "vCPU_hours": 1.3, "longest_run": "Our DFT code, r²SCANh relaxation (4 atoms, 500 k-points, 4 steps): 1.9 min on 16 vCPUs (Intel Xeon)"}]}, "without_a_value": [{"methods": ["r²SCAN-L in VASP"], "why": "Our set-up doesn't run it."}, {"methods": ["OFR2 in VASP"], "why": "Our set-up doesn't run it."}]}